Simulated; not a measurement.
{"formula": "LiTaO3", "space_group": "R3c", "property": "formation and cohesive energy", "units": {"formation energy": "eV per atom", "cohesive energy": "eV per atom"}, "notes": ["A measured enthalpy of formation is usually for about 298 K, and from the elements in their standard states. It includes zero-point motion and the heat that the compound and its elements take up from 0 K, which a calculated formation energy leaves out.", "The measured volume is a single paper's, mostly at room temperature, and other papers' can differ from it by 1 or 2%.", "The starting structure is a measured one from the Crystallography Open Database, with 10 atoms in the primitive cell.", "A method without structure_from relaxed the crystal itself. Its time sums all of its runs on this crystal, with any search of magnetic orders. A method with structure_from starts from that ground state, whose runs its time leaves out, and so does one with relaxed_again_from, which then relaxes the crystal by its own method. Runs on elements and free atoms, which many crystals share, are mostly left out too. Machines differ, so like runs' times can differ severalfold. K-points are counted before symmetry."], "measured": [{"quantity": "enthalpy of formation", "value": -2.935, "conditions": "at 298 K, by oxide melt solution calorimetry, taken here to be of the form with space group R3c", "source": "Sahu et al., Journal of Materials Chemistry C, 2015"}, {"quantity": "cohesive energy", "value": 6.44, "conditions": "as an enthalpy, which we made from the first enthalpy of formation above and the elements' measured enthalpies of atomisation at 298 K", "source": "for the elements, Cox et al., CODATA Key Values for Thermodynamics, 1989; McBride et al., NASA Glenn Coefficients for Calculating Thermodynamic Properties of Individual Species, 2002", "remark": "Vibrations, and the free atoms' spin–orbit coupling, usually put such a value below the cohesive energy that is calculated without them, most of all with light or with heavy elements."}], "calculated": {"the local density approximation": [{"method": "LDA", "program": "our DFT code", "notes": ["Its PAW files were made for PBE, and in tests two programs' LDA formation energies typically differed by 0.01 eV per atom, and by 0.02 in oxides."], "values": {"formation energy": -3.022}, "minus_measured": {"formation energy": -0.087}, "volume_above_measured_percent": -4.0, "vCPU_hours": 0.031, "longest_run": "Our DFT code, LDA single point (10 atoms, 432 k-points): 6 s on 4 vCPUs (AMD EPYC)"}], "GGAs": [{"method": "BLYP", "program": "our DFT code", "values": {"formation energy": -2.878}, "minus_measured": {"formation energy": 0.057}, "volume_above_measured_percent": 5.1, "vCPU_hours": 0.028, "longest_run": "Our DFT code, BLYP relaxation (10 atoms, 108 k-points, 8 steps): 6 s on 4 vCPUs (AMD EPYC)"}, {"method": "PBE", "program": "VASP 6.6.1", "values": {"formation energy": -2.706}, "minus_measured": {"formation energy": 0.229}, "volume_above_measured_percent": 2.6}, {"method": "PBE", "program": "our DFT code", "values": {"formation energy": -2.707}, "minus_measured": {"formation energy": 0.228}, "volume_above_measured_percent": 2.5, "vCPU_hours": 0.032, "longest_run": "Our DFT code, PBE relaxation (10 atoms, 108 k-points, 9 steps): 7 s on 4 vCPUs (AMD EPYC)"}, {"method": "PBEsol", "program": "our DFT code", "values": {"formation energy": -2.763}, "minus_measured": {"formation energy": 0.172}, "volume_above_measured_percent": -0.6, "vCPU_hours": 0.032, "longest_run": "Our DFT code, PBEsol single point (10 atoms, 432 k-points): 6 s on 4 vCPUs (AMD EPYC)"}, {"method": "PBEsol", "program": "VASP 6.6.1", "values": {"formation energy": -2.766}, "minus_measured": {"formation energy": 0.169}, "volume_above_measured_percent": -0.5}, {"method": "revPBE", "program": "our DFT code", "values": {"formation energy": -2.564}, "minus_measured": {"formation energy": 0.371}, "volume_above_measured_percent": 5.0, "vCPU_hours": 0.038, "longest_run": "Our DFT code, revPBE single point with band energies (10 atoms, 108 k-points, bands at 66 k-points): 7 s on 4 vCPUs (AMD EPYC)"}, {"method": "RPBE", "program": "our DFT code", "values": {"formation energy": -2.556}, "minus_measured": {"formation energy": 0.379}, "volume_above_measured_percent": 5.6, "vCPU_hours": 0.038, "longest_run": "Our DFT code, RPBE relaxation (10 atoms, 108 k-points, 8 steps): 7 s on 4 vCPUs (AMD EPYC)"}], "GGAs with dispersion forces": [{"method": "BEEF-vdW", "program": "VASP 6.6.1", "values": {"formation energy": -2.732}, "minus_measured": {"formation energy": 0.203}, "volume_above_measured_percent": 2.6}, {"method": "optB86b-vdW", "program": "VASP 6.6.1", "values": {"formation energy": -2.871}, "minus_measured": {"formation energy": 0.064}, "volume_above_measured_percent": 0.3}, {"method": "optB88-vdW", "program": "VASP 6.6.1", "values": {"formation energy": -2.972}, "minus_measured": {"formation energy": -0.037}, "volume_above_measured_percent": 0.9}, {"method": "PBE+D3", "program": "our DFT code", "values": {"formation energy": -2.756}, "minus_measured": {"formation energy": 0.179}, "volume_above_measured_percent": -0.2, "vCPU_hours": 0.039, "longest_run": "Our DFT code, PBE+D3 relaxation (10 atoms, 108 k-points, 7 steps): 6 s on 4 vCPUs (AMD EPYC)"}, {"method": "rev-vdW-DF2", "program": "VASP 6.6.1", "values": {"formation energy": -2.863}, "minus_measured": {"formation energy": 0.072}, "volume_above_measured_percent": 0.5}, {"method": "revPBE+D3", "program": "our DFT code", "values": {"formation energy": -2.668}, "minus_measured": {"formation energy": 0.267}, "volume_above_measured_percent": -0.5, "vCPU_hours": 0.038, "longest_run": "Our DFT code, revPBE+D3 single point with band energies (10 atoms, 108 k-points, bands at 66 k-points): 7 s on 4 vCPUs (AMD EPYC)"}, {"method": "rVV10", "program": "VASP 6.6.1", "values": {"formation energy": -2.906}, "minus_measured": {"formation energy": 0.029}, "volume_above_measured_percent": 2.6}, {"method": "vdW-DF-cx", "program": "VASP 6.6.1", "values": {"formation energy": -2.801}, "minus_measured": {"formation energy": 0.134}, "volume_above_measured_percent": 0.1}, {"method": "vdW-DF2", "program": "VASP 6.6.1", "values": {"formation energy": -3.065}, "minus_measured": {"formation energy": -0.13}, "volume_above_measured_percent": 5.8}, {"method": "vdW-DF3-opt2", "program": "VASP 6.6.1", "values": {"formation energy": -2.896}, "minus_measured": {"formation energy": 0.039}, "volume_above_measured_percent": 0.0}], "meta-GGAs": [{"method": "LAK", "program": "VASP 6.6.1", "values": {"formation energy": -3.017}, "minus_measured": {"formation energy": -0.082}, "volume_above_measured_percent": 1.1}, {"method": "MS2", "program": "VASP 6.6.1", "values": {"formation energy": -2.747}, "minus_measured": {"formation energy": 0.188}, "volume_above_measured_percent": -1.2}, {"method": "r²SCAN", "program": "our DFT code", "values": {"formation energy": -2.946, "cohesive energy": 6.56}, "minus_measured": {"formation energy": -0.011, "cohesive energy": 0.12}, "volume_above_measured_percent": -0.5, "vCPU_hours": 0.051, "longest_run": "Our DFT code, r²SCAN single point (10 atoms, 108 k-points, spin-polarised): 14 s on 4 vCPUs (AMD EPYC)"}, {"method": "r²SCAN", "program": "VASP 6.6.1", "values": {"formation energy": -2.953, "cohesive energy": 6.53}, "minus_measured": {"formation energy": -0.018, "cohesive energy": 0.09}, "volume_above_measured_percent": -0.6}, {"method": "r²SCAN", "program": "ABINIT 10.8.3", "notes": ["With this program's PAW files, the formation energies of some oxides, nitrides and fluorides lay 0.04 to 0.07 eV per atom from another program's in tests."], "values": {"formation energy": -2.942}, "minus_measured": {"formation energy": -0.007}, "volume_above_measured_percent": -0.4}, {"method": "r²SCAN+D3", "program": "our DFT code", "values": {"formation energy": -2.972}, "minus_measured": {"formation energy": -0.037}, "volume_above_measured_percent": -1.7, "vCPU_hours": 0.042, "longest_run": "Our DFT code, r²SCAN+D3 single point (10 atoms, 432 k-points): 7 s on 4 vCPUs (AMD EPYC)"}, {"method": "r²SCAN+D4", "program": "our DFT code", "values": {"formation energy": -2.983}, "minus_measured": {"formation energy": -0.048}, "volume_above_measured_percent": -1.2, "vCPU_hours": 0.038, "longest_run": "Our DFT code, r²SCAN+D4 relaxation (10 atoms, 108 k-points, 6 steps): 7 s on 4 vCPUs (AMD EPYC)"}, {"method": "r²SCAN+rVV10", "program": "our DFT code", "values": {"formation energy": -2.982, "cohesive energy": 6.68}, "minus_measured": {"formation energy": -0.047, "cohesive energy": 0.24}, "volume_above_measured_percent": -1.6, "vCPU_hours": 0.057, "longest_run": "Our DFT code, r²SCAN+rVV10 relaxation (10 atoms, 108 k-points, 6 steps): 12 s on 4 vCPUs (Intel Xeon)"}, {"method": "SCAN", "program": "VASP 6.6.1", "values": {"formation energy": -2.936}, "minus_measured": {"formation energy": -0.001}, "volume_above_measured_percent": -1.3}, {"method": "r²SCAN+rVV10, corrected for spin–orbit coupling", "program": "our DFT code", "structure_from": "r²SCAN+rVV10", "spin_orbit_shift_from": {"formation energy": "r²SCAN+rVV10+SOC in our DFT code"}, "values": {"formation energy": -2.98}, "minus_measured": {"formation energy": -0.045}, "vCPU_hours": 0.021, "longest_run": "Our DFT code, r²SCAN+rVV10+SOC single point with band energies (10 atoms, 4×4×4 k-mesh, bands at 10 k-points): 7 s on 4 vCPUs (AMD EPYC 9R45)"}, {"method": "r²SCAN, corrected for spin–orbit coupling", "program": "our DFT code", "structure_from": "r²SCAN", "spin_orbit_shift_from": {"formation energy": "r²SCAN+SOC in our DFT code"}, "values": {"formation energy": -2.943}, "minus_measured": {"formation energy": -0.008}, "vCPU_hours": 0.1, "longest_run": "Our DFT code, r²SCAN+SOC single point with band energies (10 atoms, 4×4×4 k-mesh, with a search for the band edges over many further k-points): 20 s on 16 vCPUs (AMD EPYC)"}], "hybrid functionals": [{"method": "B3LYP", "program": "our DFT code", "values": {"formation energy": -2.998}, "minus_measured": {"formation energy": -0.063}, "volume_above_measured_percent": 1.7, "vCPU_hours": 0.14, "longest_run": "Our DFT code, B3LYP single point with band energies (10 atoms, 4×4×4 k-mesh, bands at 3 k-points): 10 s on 16 vCPUs (AMD EPYC)"}, {"method": "HSE06", "program": "our DFT code", "values": {"formation energy": -2.802}, "minus_measured": {"formation energy": 0.133}, "volume_above_measured_percent": -0.6, "vCPU_hours": 0.52, "longest_run": "Our DFT code, HSE06 relaxation (10 atoms, 3×3×3 k-mesh, 5 steps): 67 s on 16 vCPUs (AMD EPYC)"}, {"method": "HSE06", "program": "VASP 6.6.1", "values": {"formation energy": -2.798}, "minus_measured": {"formation energy": 0.137}, "volume_above_measured_percent": -0.8}, {"method": "HSE06+D3", "program": "our DFT code", "values": {"formation energy": -2.823}, "minus_measured": {"formation energy": 0.112}, "volume_above_measured_percent": -3.6, "vCPU_hours": 0.18, "longest_run": "Our DFT code, HSE06+D3 relaxation (10 atoms, 3×3×3 k-mesh, 7 steps): 15 s on 16 vCPUs (Intel Xeon)"}, {"method": "HSEsol", "program": "our DFT code", "values": {"formation energy": -2.864}, "minus_measured": {"formation energy": 0.071}, "volume_above_measured_percent": -2.6, "vCPU_hours": 0.39, "longest_run": "Our DFT code, HSEsol relaxation (10 atoms, 3×3×3 k-mesh, 7 steps): 58 s on 16 vCPUs (AMD EPYC)"}, {"method": "PBE0", "program": "our DFT code", "values": {"formation energy": -2.821}, "minus_measured": {"formation energy": 0.114}, "volume_above_measured_percent": -0.6, "vCPU_hours": 0.34, "longest_run": "Our DFT code, PBE0 relaxation (10 atoms, 3×3×3 k-mesh, 5 steps): 45 s on 16 vCPUs (Intel Xeon)"}, {"method": "r²SCAN0", "program": "our DFT code", "values": {"formation energy": -2.983}, "minus_measured": {"formation energy": -0.048}, "volume_above_measured_percent": -2.2, "vCPU_hours": 0.19, "longest_run": "Our DFT code, r²SCAN0 relaxation (10 atoms, 3×3×3 k-mesh, 6 steps): 14 s on 16 vCPUs (AMD EPYC)"}, {"method": "r²SCANh", "program": "our DFT code", "values": {"formation energy": -2.96}, "minus_measured": {"formation energy": -0.025}, "volume_above_measured_percent": -1.3, "vCPU_hours": 0.36, "longest_run": "Our DFT code, r²SCANh relaxation (10 atoms, 3×3×3 k-mesh, 6 steps): 48 s on 16 vCPUs (Intel Xeon)"}, {"method": "HSE06, corrected for spin–orbit coupling", "program": "our DFT code", "structure_from": "HSE06", "spin_orbit_shift_from": {"formation energy": "r²SCAN+SOC in our DFT code"}, "values": {"formation energy": -2.8}, "minus_measured": {"formation energy": 0.135}, "vCPU_hours": 0.5, "longest_run": "Our DFT code, HSE06+SOC single point with band energies (10 atoms, 50 k-points, bands at 3 k-points): 72 s on 16 vCPUs (AMD EPYC)"}]}, "without_a_value": [{"methods": ["AM05 in VASP"], "why": "It ran, and gave no value of this that we count. Its report says: Elemental O couldn't be calculated in AM05, so there is no formation energy."}, {"methods": ["revTPSS in VASP"], "why": "Our set-up doesn't run it."}, {"methods": ["r²SCAN-L in VASP"], "why": "Our set-up doesn't run it."}, {"methods": ["OFR2 in VASP"], "why": "Our set-up doesn't run it."}]}